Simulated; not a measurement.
{"formula": "YNi", "space_group": "Pnma", "property": "cell", "units": {"volume": "Å³ per atom", "a": "Å", "b": "Å", "c": "Å"}, "notes": ["The measured volume is a single paper's, mostly at room temperature, and other papers' can differ from it by 1 or 2%.", "A calculated cell leaves out zero-point and thermal expansion, unless its method names them.", "The starting structure is a measured one from the Crystallography Open Database, with 8 atoms in the primitive cell.", "A method without structure_from relaxed the crystal itself. Its time sums all of its runs on this crystal, with any search of magnetic orders. A method with structure_from starts from that ground state, whose runs its time leaves out, and so does one with relaxed_again_from, which then relaxes the crystal by its own method. Runs on elements and free atoms, which many crystals share, are mostly left out too. Machines differ, so like runs' times can differ severalfold. K-points are counted before symmetry."], "measured": [{"quantity": "volume", "value": 20.34, "conditions": "at an unlisted temperature", "source": "Klepp and Parthé, Acta Crystallographica B 36, 3093, 1980; COD 2106095"}, {"quantity": "a", "value": 7.156, "conditions": "at an unlisted temperature", "source": "Klepp and Parthé, Acta Crystallographica B 36, 3093, 1980; COD 2106095"}, {"quantity": "b", "value": 4.124, "conditions": "at an unlisted temperature", "source": "Klepp and Parthé, Acta Crystallographica B 36, 3093, 1980; COD 2106095"}, {"quantity": "c", "value": 5.515, "conditions": "at an unlisted temperature", "source": "Klepp and Parthé, Acta Crystallographica B 36, 3093, 1980; COD 2106095"}], "calculated": {"learned potentials": [{"method": "MACE-MPA-0 (a learned potential that was trained on PBE), at its own relaxed structure and not DFT's", "program": "UPET 0.3.1; MACE 0.3.16; ASE 3.30", "calculation": "a look by learned potentials", "values": {"volume": 20.28}, "minus_measured": {"volume": -0.06}, "vCPU_hours": 0.75, "longest_run": "The learned potentials MACE-MPA-0, PET-MAD, PET-OMat and PET-OMATPES, relaxation in each (80 atoms): 87 s on 4 vCPUs (AMD EPYC)", "time_is_shared_with": ["PET-OMATPES", "PET-OMat"]}, {"method": "PET-OMat (a learned potential that was trained on PBE), at its own relaxed structure and not DFT's", "program": "UPET 0.3.1; MACE 0.3.16; ASE 3.30", "calculation": "a look by learned potentials", "values": {"volume": 20.16}, "minus_measured": {"volume": -0.18}, "vCPU_hours": 0.75, "longest_run": "The learned potentials MACE-MPA-0, PET-MAD, PET-OMat and PET-OMATPES, relaxation in each (80 atoms): 87 s on 4 vCPUs (AMD EPYC)", "time_is_shared_with": ["PET-OMATPES", "MACE-MPA-0"]}, {"method": "PET-OMATPES (a learned potential that was trained on r²SCAN), at its own relaxed structure and not DFT's", "program": "UPET 0.3.1; MACE 0.3.16; ASE 3.30", "calculation": "a look by learned potentials", "values": {"volume": 20.09}, "minus_measured": {"volume": -0.25}, "vCPU_hours": 0.75, "longest_run": "The learned potentials MACE-MPA-0, PET-MAD, PET-OMat and PET-OMATPES, relaxation in each (80 atoms): 87 s on 4 vCPUs (AMD EPYC)", "time_is_shared_with": ["PET-OMat", "MACE-MPA-0"]}], "the local density approximation": [{"method": "LDA", "program": "our DFT code", "values": {"volume": 18.61, "a": 6.906, "b": 4.08, "c": 5.284}, "minus_measured": {"volume": -1.73, "a": -0.25, "b": -0.044, "c": -0.231}, "volume_above_measured_percent": -8.5, "vCPU_hours": 0.34, "longest_run": "Our DFT code, LDA single point (16 atoms, 128 k-points, spin-polarised, light settings): 23 s on 16 vCPUs (Intel Xeon)"}], "GGAs": [{"method": "BLYP", "program": "our DFT code", "values": {"volume": 20.96, "a": 7.18, "b": 4.236, "c": 5.513}, "minus_measured": {"volume": 0.62, "a": 0.024, "b": 0.112, "c": -0.002}, "volume_above_measured_percent": 3.0, "vCPU_hours": 0.33, "longest_run": "Our DFT code, BLYP single point (8 atoms, 200 k-points, spin-polarised, light settings): 25 s on 4 vCPUs (Intel Xeon)"}, {"method": "PBE", "program": "VASP 6.6.1", "values": {"volume": 20.37, "a": 7.177, "b": 4.135, "c": 5.491}, "minus_measured": {"volume": 0.03, "a": 0.021, "b": 0.011, "c": -0.024}, "volume_above_measured_percent": 0.1}, {"method": "PBE", "program": "our DFT code", "values": {"volume": 20.29, "a": 7.138, "b": 4.145, "c": 5.487}, "minus_measured": {"volume": -0.05, "a": -0.018, "b": 0.021, "c": -0.028}, "volume_above_measured_percent": -0.3, "vCPU_hours": 0.34, "longest_run": "Our DFT code, PBE single point with band energies (8 atoms, 280 k-points, bands at 250 k-points): 22 s on 4 vCPUs (Intel Xeon)"}, {"method": "PBEsol", "program": "our DFT code", "values": {"volume": 19.34, "a": 7.008, "b": 4.109, "c": 5.373}, "minus_measured": {"volume": -1.0, "a": -0.148, "b": -0.015, "c": -0.142}, "volume_above_measured_percent": -4.9, "vCPU_hours": 0.39, "longest_run": "Our DFT code, PBEsol relaxation (8 atoms, 240 k-points, 7 steps): 20 s on 4 vCPUs (Intel Xeon)"}, {"method": "PBEsol", "program": "VASP 6.6.1", "values": {"volume": 19.39, "a": 7.07, "b": 4.058, "c": 5.407}, "minus_measured": {"volume": -0.95, "a": -0.086, "b": -0.066, "c": -0.108}, "volume_above_measured_percent": -4.7}, {"method": "revPBE", "program": "our DFT code", "values": {"volume": 20.78, "a": 7.207, "b": 4.159, "c": 5.547}, "minus_measured": {"volume": 0.44, "a": 0.051, "b": 0.035, "c": 0.032}, "volume_above_measured_percent": 2.2, "vCPU_hours": 0.44, "longest_run": "Our DFT code, revPBE single point with band energies (8 atoms, 280 k-points, bands at 250 k-points): 24 s on 4 vCPUs (Intel Xeon)"}, {"method": "RPBE", "program": "our DFT code", "values": {"volume": 20.97, "a": 7.23, "b": 4.169, "c": 5.567}, "minus_measured": {"volume": 0.63, "a": 0.074, "b": 0.045, "c": 0.052}, "volume_above_measured_percent": 3.1, "vCPU_hours": 0.44, "longest_run": "Our DFT code, RPBE single point (16 atoms, 5×5×5 k-mesh, spin-polarised, light settings): 23 s on 16 vCPUs (Intel Xeon)"}], "GGAs with dispersion forces": [{"method": "BEEF-vdW", "program": "VASP 6.6.1", "values": {"volume": 20.46, "a": 7.105, "b": 4.199, "c": 5.486}, "minus_measured": {"volume": 0.12, "a": -0.051, "b": 0.075, "c": -0.029}, "volume_above_measured_percent": 0.6}, {"method": "optB86b-vdW", "program": "VASP 6.6.1", "values": {"volume": 19.7, "a": 7.021, "b": 4.154, "c": 5.402}, "minus_measured": {"volume": -0.64, "a": -0.135, "b": 0.03, "c": -0.113}, "volume_above_measured_percent": -3.2}, {"method": "PBE+D3", "program": "our DFT code", "values": {"volume": 19.48, "a": 6.975, "b": 4.155, "c": 5.376}, "minus_measured": {"volume": -0.86, "a": -0.181, "b": 0.031, "c": -0.139}, "volume_above_measured_percent": -4.3, "vCPU_hours": 0.34, "longest_run": "Our DFT code, PBE+D3 single point (8 atoms, 210 k-points, spin-polarised, light settings): 25 s on 4 vCPUs (Intel Xeon)"}, {"method": "rev-vdW-DF2", "program": "VASP 6.6.1", "values": {"volume": 19.74, "a": 7.025, "b": 4.162, "c": 5.401}, "minus_measured": {"volume": -0.6, "a": -0.131, "b": 0.038, "c": -0.114}, "volume_above_measured_percent": -3.0}, {"method": "revPBE+D3", "program": "our DFT code", "values": {"volume": 19.26, "a": 6.906, "b": 4.169, "c": 5.351}, "minus_measured": {"volume": -1.08, "a": -0.25, "b": 0.045, "c": -0.164}, "volume_above_measured_percent": -5.3, "vCPU_hours": 0.39, "longest_run": "Our DFT code, revPBE+D3 single point (16 atoms, 128 k-points, spin-polarised, light settings): 23 s on 16 vCPUs (AMD EPYC)"}, {"method": "rVV10", "program": "VASP 6.6.1", "values": {"volume": 20.44, "a": 7.115, "b": 4.195, "c": 5.479}, "minus_measured": {"volume": 0.1, "a": -0.041, "b": 0.071, "c": -0.036}, "volume_above_measured_percent": 0.5}, {"method": "vdW-DF2", "program": "VASP 6.6.1", "values": {"volume": 21.33, "a": 7.147, "b": 4.322, "c": 5.524}, "minus_measured": {"volume": 0.99, "a": -0.009, "b": 0.198, "c": 0.009}, "volume_above_measured_percent": 4.8}, {"method": "vdW-DF3-opt2", "program": "VASP 6.6.1", "values": {"volume": 19.61, "a": 7.004, "b": 4.157, "c": 5.389}, "minus_measured": {"volume": -0.73, "a": -0.152, "b": 0.033, "c": -0.126}, "volume_above_measured_percent": -3.6}], "meta-GGAs": [{"method": "LAK", "program": "VASP 6.6.1", "values": {"volume": 21.17, "a": 7.343, "b": 4.121, "c": 5.598}, "minus_measured": {"volume": 0.83, "a": 0.187, "b": -0.003, "c": 0.083}, "volume_above_measured_percent": 4.1}, {"method": "MS2", "program": "VASP 6.6.1", "values": {"volume": 19.84, "a": 7.159, "b": 4.057, "c": 5.464}, "minus_measured": {"volume": -0.5, "a": 0.003, "b": -0.067, "c": -0.051}, "volume_above_measured_percent": -2.5}, {"method": "revTPSS", "program": "VASP 6.6.1", "values": {"volume": 19.65, "a": 7.114, "b": 4.053, "c": 5.454}, "minus_measured": {"volume": -0.69, "a": -0.042, "b": -0.071, "c": -0.061}, "volume_above_measured_percent": -3.4}, {"method": "r²SCAN", "program": "our DFT code", "values": {"volume": 20.09, "a": 7.184, "b": 4.072, "c": 5.493}, "minus_measured": {"volume": -0.25, "a": 0.028, "b": -0.052, "c": -0.022}, "volume_above_measured_percent": -1.3, "vCPU_hours": 0.46, "longest_run": "Our DFT code, r²SCAN single point (16 atoms, 5×5×5 k-mesh, spin-polarised, light settings): 30 s on 16 vCPUs (Intel Xeon)"}, {"method": "r²SCAN", "program": "VASP 6.6.1", "values": {"volume": 20.13, "a": 7.21, "b": 4.079, "c": 5.476}, "minus_measured": {"volume": -0.21, "a": 0.054, "b": -0.045, "c": -0.039}, "volume_above_measured_percent": -1.0}, {"method": "r²SCAN", "program": "ABINIT 10.8.3", "values": {"volume": 20.1, "a": 7.19, "b": 4.085, "c": 5.476}, "minus_measured": {"volume": -0.24, "a": 0.034, "b": -0.039, "c": -0.039}, "volume_above_measured_percent": -1.2}, {"method": "r²SCAN+D3", "program": "our DFT code", "values": {"volume": 19.72, "a": 7.122, "b": 4.07, "c": 5.443}, "minus_measured": {"volume": -0.62, "a": -0.034, "b": -0.054, "c": -0.072}, "volume_above_measured_percent": -3.1, "vCPU_hours": 0.6, "longest_run": "Our DFT code, r²SCAN+D3 single point (8 atoms, 210 k-points, spin-polarised, light settings): 34 s on 4 vCPUs (Intel Xeon)"}, {"method": "r²SCAN+D4", "program": "our DFT code", "values": {"volume": 19.91, "a": 7.156, "b": 4.071, "c": 5.468}, "minus_measured": {"volume": -0.43, "a": 0.0, "b": -0.053, "c": -0.047}, "volume_above_measured_percent": -2.1, "vCPU_hours": 0.49, "longest_run": "Our DFT code, r²SCAN+D4 single point (16 atoms, 5×5×5 k-mesh, spin-polarised, light settings): 31 s on 16 vCPUs (Intel Xeon)"}, {"method": "r²SCAN+rVV10", "program": "our DFT code", "values": {"volume": 19.84, "a": 7.15, "b": 4.063, "c": 5.463}, "minus_measured": {"volume": -0.5, "a": -0.006, "b": -0.061, "c": -0.052}, "volume_above_measured_percent": -2.5, "vCPU_hours": 0.41, "longest_run": "Our DFT code, r²SCAN+rVV10 single point (8 atoms, 200 k-points, spin-polarised, light settings): 30 s on 4 vCPUs (Intel Xeon)"}], "hybrid functionals": [{"method": "B3LYP", "program": "our DFT code", "values": {"volume": 20.48, "a": 6.99, "b": 4.364, "c": 5.37}, "minus_measured": {"volume": 0.14, "a": -0.166, "b": 0.24, "c": -0.145}, "volume_above_measured_percent": 0.6, "vCPU_hours": 6.2, "longest_run": "Our DFT code, B3LYP relaxation (8 atoms, 90 k-points, 7 steps): 9.0 min on 16 vCPUs (AMD EPYC)"}, {"method": "HSE06", "program": "our DFT code", "values": {"volume": 19.94, "a": 6.914, "b": 4.315, "c": 5.347}, "minus_measured": {"volume": -0.4, "a": -0.242, "b": 0.191, "c": -0.168}, "volume_above_measured_percent": -2.0, "vCPU_hours": 3.8, "longest_run": "Our DFT code, HSE06 relaxation (8 atoms, 90 k-points, 7 steps): 8.5 min on 16 vCPUs (Intel Xeon)"}, {"method": "HSE06+D3", "program": "our DFT code", "values": {"volume": 18.78, "a": 6.685, "b": 4.319, "c": 5.204}, "minus_measured": {"volume": -1.56, "a": -0.471, "b": 0.195, "c": -0.311}, "volume_above_measured_percent": -7.7, "vCPU_hours": 3.5, "longest_run": "Our DFT code, HSE06+D3 relaxation (8 atoms, 90 k-points, 9 steps): 4.1 min on 16 vCPUs (AMD EPYC)"}, {"method": "HSEsol", "program": "our DFT code", "values": {"volume": 19.27, "a": 6.835, "b": 4.27, "c": 5.282}, "minus_measured": {"volume": -1.07, "a": -0.321, "b": 0.146, "c": -0.233}, "volume_above_measured_percent": -5.3, "vCPU_hours": 3.6, "longest_run": "Our DFT code, HSEsol relaxation (8 atoms, 90 k-points, 8 steps): 3.8 min on 16 vCPUs (AMD EPYC)"}, {"method": "PBE0", "program": "our DFT code", "values": {"volume": 19.91, "a": 6.903, "b": 4.332, "c": 5.327}, "minus_measured": {"volume": -0.43, "a": -0.253, "b": 0.208, "c": -0.188}, "volume_above_measured_percent": -2.1, "vCPU_hours": 4.4, "longest_run": "Our DFT code, PBE0 relaxation (8 atoms, 90 k-points, 8 steps): 8.8 min on 16 vCPUs (AMD EPYC)"}, {"method": "r²SCAN0", "program": "our DFT code", "values": {"volume": 19.88, "a": 6.99, "b": 4.191, "c": 5.43}, "minus_measured": {"volume": -0.46, "a": -0.166, "b": 0.067, "c": -0.085}, "volume_above_measured_percent": -2.3, "vCPU_hours": 4.4, "longest_run": "Our DFT code, r²SCAN0 relaxation (8 atoms, 90 k-points, 7 steps): 5.1 min on 16 vCPUs (AMD EPYC)"}, {"method": "r²SCANh", "program": "our DFT code", "values": {"volume": 19.88, "a": 6.999, "b": 4.248, "c": 5.349}, "minus_measured": {"volume": -0.46, "a": -0.157, "b": 0.124, "c": -0.166}, "volume_above_measured_percent": -2.3, "vCPU_hours": 4.6, "longest_run": "Our DFT code, r²SCANh relaxation (8 atoms, 90 k-points, 8 steps): 5.1 min on 16 vCPUs (AMD EPYC)"}]}, "without_a_value": [{"methods": ["SCAN in VASP"], "why": "Our set-up doesn't run it."}, {"methods": ["AM05 in VASP"], "why": "Our set-up doesn't run it."}, {"methods": ["optB88-vdW in VASP"], "why": "Our set-up doesn't run it."}, {"methods": ["vdW-DF-cx in VASP"], "why": "It gave no result. The electrons did not reach self-consistency."}, {"methods": ["PBE+U in our DFT code"], "why": "Our set-up doesn't run it: PBE+U's Hubbard U and elements' energies were fitted to oxides, and don't hold in an alloy."}, {"methods": ["r²SCAN-L in VASP"], "why": "Our set-up doesn't run it."}, {"methods": ["OFR2 in VASP"], "why": "Our set-up doesn't run it."}]}